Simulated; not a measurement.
{"formula": "OsAs2", "space_group": "Pnnm", "property": "cell", "units": {"volume": "Å³ per atom", "a": "Å", "b": "Å", "c": "Å"}, "notes": ["The measured volume is a single paper's, mostly at room temperature, and other papers' can differ from it by 1 or 2%.", "A calculated cell leaves out zero-point and thermal expansion, unless its method names them.", "The starting structure is a measured one from the Crystallography Open Database, with 6 atoms in the primitive cell.", "A method without structure_from relaxed the crystal itself. Its time sums all of its runs on this crystal, with any search of magnetic orders. A method with structure_from starts from that ground state, whose runs its time leaves out, and so does one with relaxed_again_from, which then relaxes the crystal by its own method. Runs on elements and free atoms, which many crystals share, are mostly left out too. Machines differ, so like runs' times can differ severalfold. K-points are counted before symmetry."], "measured": [{"quantity": "volume", "value": 16.82, "conditions": "at an unlisted temperature", "source": "Acta Chemica Scandinavica A 31, 253, 1977; COD 9009917"}, {"quantity": "a", "value": 5.412, "conditions": "at an unlisted temperature", "source": "Acta Chemica Scandinavica A 31, 253, 1977; COD 9009917"}, {"quantity": "b", "value": 6.19, "conditions": "at an unlisted temperature", "source": "Acta Chemica Scandinavica A 31, 253, 1977; COD 9009917"}, {"quantity": "c", "value": 3.013, "conditions": "at an unlisted temperature", "source": "Acta Chemica Scandinavica A 31, 253, 1977; COD 9009917"}], "calculated": {"the local density approximation": [{"method": "LDA", "program": "our DFT code", "values": {"volume": 16.53, "a": 5.389, "b": 6.151, "c": 2.992}, "minus_measured": {"volume": -0.29, "a": -0.023, "b": -0.039, "c": -0.021}, "volume_above_measured_percent": -1.7, "vCPU_hours": 0.064, "longest_run": "Our DFT code, LDA relaxation (6 atoms, 200 k-points, 7 steps): 7 s on 4 vCPUs (AMD EPYC)"}], "GGAs": [{"method": "AM05", "program": "VASP 6.6.1", "values": {"volume": 16.71, "a": 5.414, "b": 6.177, "c": 2.998}, "minus_measured": {"volume": -0.11, "a": 0.002, "b": -0.013, "c": -0.015}, "volume_above_measured_percent": -0.7}, {"method": "BLYP", "program": "our DFT code", "values": {"volume": 18.45, "a": 5.542, "b": 6.352, "c": 3.145}, "minus_measured": {"volume": 1.63, "a": 0.13, "b": 0.162, "c": 0.132}, "volume_above_measured_percent": 9.7, "vCPU_hours": 0.06, "longest_run": "Our DFT code, BLYP relaxation (6 atoms, 168 k-points, 7 steps): 8 s on 4 vCPUs (AMD EPYC)"}, {"method": "PBE", "program": "VASP 6.6.1", "values": {"volume": 17.42, "a": 5.473, "b": 6.254, "c": 3.054}, "minus_measured": {"volume": 0.6, "a": 0.061, "b": 0.064, "c": 0.041}, "volume_above_measured_percent": 3.6}, {"method": "PBE", "program": "our DFT code", "values": {"volume": 17.39, "a": 5.472, "b": 6.251, "c": 3.05}, "minus_measured": {"volume": 0.57, "a": 0.06, "b": 0.061, "c": 0.037}, "volume_above_measured_percent": 3.4, "vCPU_hours": 0.064, "longest_run": "Our DFT code, PBE single point with band energies (6 atoms, 224 k-points, bands at 206 k-points): 7 s on 4 vCPUs (AMD EPYC)"}, {"method": "PBEsol", "program": "our DFT code", "values": {"volume": 16.81, "a": 5.42, "b": 6.187, "c": 3.007}, "minus_measured": {"volume": -0.01, "a": 0.008, "b": -0.003, "c": -0.006}, "volume_above_measured_percent": -0.1, "vCPU_hours": 0.066, "longest_run": "Our DFT code, PBEsol single point with band energies (6 atoms, 224 k-points, bands at 228 k-points): 8 s on 4 vCPUs (AMD EPYC)"}, {"method": "PBEsol", "program": "VASP 6.6.1", "values": {"volume": 16.82, "a": 5.42, "b": 6.188, "c": 3.008}, "minus_measured": {"volume": 0.0, "a": 0.008, "b": -0.002, "c": -0.005}, "volume_above_measured_percent": 0.0}, {"method": "revPBE", "program": "our DFT code", "values": {"volume": 17.58, "a": 5.49, "b": 6.272, "c": 3.063}, "minus_measured": {"volume": 0.76, "a": 0.078, "b": 0.082, "c": 0.05}, "volume_above_measured_percent": 4.5, "vCPU_hours": 0.067, "longest_run": "Our DFT code, revPBE single point with band energies (6 atoms, 216 k-points, bands at 206 k-points): 8 s on 4 vCPUs (AMD EPYC)"}, {"method": "RPBE", "program": "our DFT code", "values": {"volume": 17.66, "a": 5.497, "b": 6.281, "c": 3.069}, "minus_measured": {"volume": 0.84, "a": 0.085, "b": 0.091, "c": 0.056}, "volume_above_measured_percent": 4.9, "vCPU_hours": 0.07, "longest_run": "Our DFT code, RPBE relaxation (6 atoms, 168 k-points, 8 steps): 8 s on 4 vCPUs (AMD EPYC)"}], "GGAs with dispersion forces": [{"method": "BEEF-vdW", "program": "VASP 6.6.1", "values": {"volume": 17.59, "a": 5.49, "b": 6.278, "c": 3.062}, "minus_measured": {"volume": 0.77, "a": 0.078, "b": 0.088, "c": 0.049}, "volume_above_measured_percent": 4.6}, {"method": "optB86b-vdW", "program": "VASP 6.6.1", "values": {"volume": 17.14, "a": 5.448, "b": 6.225, "c": 3.033}, "minus_measured": {"volume": 0.32, "a": 0.036, "b": 0.035, "c": 0.02}, "volume_above_measured_percent": 1.9}, {"method": "optB88-vdW", "program": "VASP 6.6.1", "values": {"volume": 17.51, "a": 5.475, "b": 6.261, "c": 3.065}, "minus_measured": {"volume": 0.69, "a": 0.063, "b": 0.071, "c": 0.052}, "volume_above_measured_percent": 4.1}, {"method": "PBE+D3", "program": "our DFT code", "values": {"volume": 16.89, "a": 5.429, "b": 6.201, "c": 3.011}, "minus_measured": {"volume": 0.07, "a": 0.017, "b": 0.011, "c": -0.002}, "volume_above_measured_percent": 0.4, "vCPU_hours": 0.054, "longest_run": "Our DFT code, PBE+D3 single point with band energies (6 atoms, 224 k-points, bands at 228 k-points): 7 s on 4 vCPUs (AMD EPYC)"}, {"method": "rev-vdW-DF2", "program": "VASP 6.6.1", "values": {"volume": 17.21, "a": 5.453, "b": 6.232, "c": 3.039}, "minus_measured": {"volume": 0.39, "a": 0.041, "b": 0.042, "c": 0.026}, "volume_above_measured_percent": 2.3}, {"method": "revPBE+D3", "program": "our DFT code", "values": {"volume": 16.63, "a": 5.409, "b": 6.176, "c": 2.987}, "minus_measured": {"volume": -0.19, "a": -0.003, "b": -0.014, "c": -0.026}, "volume_above_measured_percent": -1.1, "vCPU_hours": 0.058, "longest_run": "Our DFT code, revPBE+D3 relaxation (6 atoms, 168 k-points, 7 steps): 7 s on 4 vCPUs (AMD EPYC)"}, {"method": "rVV10", "program": "VASP 6.6.1", "values": {"volume": 18.04, "a": 5.529, "b": 6.326, "c": 3.094}, "minus_measured": {"volume": 1.22, "a": 0.117, "b": 0.136, "c": 0.081}, "volume_above_measured_percent": 7.2}, {"method": "vdW-DF-cx", "program": "VASP 6.6.1", "values": {"volume": 16.95, "a": 5.433, "b": 6.204, "c": 3.017}, "minus_measured": {"volume": 0.13, "a": 0.021, "b": 0.014, "c": 0.004}, "volume_above_measured_percent": 0.7}, {"method": "vdW-DF2", "program": "VASP 6.6.1", "values": {"volume": 19.23, "a": 5.612, "b": 6.445, "c": 3.19}, "minus_measured": {"volume": 2.41, "a": 0.2, "b": 0.255, "c": 0.177}, "volume_above_measured_percent": 14.3}, {"method": "vdW-DF3-opt2", "program": "VASP 6.6.1", "values": {"volume": 17.17, "a": 5.449, "b": 6.227, "c": 3.036}, "minus_measured": {"volume": 0.35, "a": 0.037, "b": 0.037, "c": 0.023}, "volume_above_measured_percent": 2.1}], "meta-GGAs": [{"method": "LAK", "program": "VASP 6.6.1", "values": {"volume": 17.58, "a": 5.459, "b": 6.27, "c": 3.082}, "minus_measured": {"volume": 0.76, "a": 0.047, "b": 0.08, "c": 0.069}, "volume_above_measured_percent": 4.5}, {"method": "MS2", "program": "VASP 6.6.1", "values": {"volume": 16.6, "a": 5.395, "b": 6.167, "c": 2.994}, "minus_measured": {"volume": -0.22, "a": -0.017, "b": -0.023, "c": -0.019}, "volume_above_measured_percent": -1.3}, {"method": "OFR2", "program": "VASP 6.6.1", "values": {"volume": 16.9, "a": 5.413, "b": 6.191, "c": 3.025}, "minus_measured": {"volume": 0.08, "a": 0.001, "b": 0.001, "c": 0.012}, "volume_above_measured_percent": 0.4}, {"method": "revTPSS", "program": "VASP 6.6.1", "values": {"volume": 16.79, "a": 5.426, "b": 6.198, "c": 2.996}, "minus_measured": {"volume": -0.03, "a": 0.014, "b": 0.008, "c": -0.017}, "volume_above_measured_percent": -0.2}, {"method": "r²SCAN", "program": "our DFT code", "values": {"volume": 17.06, "a": 5.42, "b": 6.208, "c": 3.041}, "minus_measured": {"volume": 0.24, "a": 0.008, "b": 0.018, "c": 0.028}, "volume_above_measured_percent": 1.4, "vCPU_hours": 0.068, "longest_run": "Our DFT code, r²SCAN single point with band energies (6 atoms, 224 k-points, bands at 206 k-points): 9 s on 4 vCPUs (AMD EPYC)"}, {"method": "r²SCAN", "program": "VASP 6.6.1", "values": {"volume": 17.08, "a": 5.423, "b": 6.21, "c": 3.042}, "minus_measured": {"volume": 0.26, "a": 0.011, "b": 0.02, "c": 0.029}, "volume_above_measured_percent": 1.5}, {"method": "r²SCAN", "program": "ABINIT 10.8.3", "values": {"volume": 17.07, "a": 5.421, "b": 6.21, "c": 3.043}, "minus_measured": {"volume": 0.25, "a": 0.009, "b": 0.02, "c": 0.03}, "volume_above_measured_percent": 1.5}, {"method": "r²SCAN+D3", "program": "our DFT code", "values": {"volume": 16.83, "a": 5.402, "b": 6.185, "c": 3.022}, "minus_measured": {"volume": 0.01, "a": -0.01, "b": -0.005, "c": 0.009}, "volume_above_measured_percent": 0.0, "vCPU_hours": 0.07, "longest_run": "Our DFT code, r²SCAN+D3 relaxation (6 atoms, 168 k-points, 7 steps): 9 s on 4 vCPUs (AMD EPYC)"}, {"method": "r²SCAN+D4", "program": "our DFT code", "values": {"volume": 16.9, "a": 5.408, "b": 6.193, "c": 3.028}, "minus_measured": {"volume": 0.08, "a": -0.004, "b": 0.003, "c": 0.015}, "volume_above_measured_percent": 0.5, "vCPU_hours": 0.06, "longest_run": "Our DFT code, r²SCAN+D4 single point with band energies (6 atoms, 224 k-points, bands at 228 k-points): 8 s on 4 vCPUs (AMD EPYC)"}, {"method": "r²SCAN+rVV10", "program": "our DFT code", "values": {"volume": 16.91, "a": 5.41, "b": 6.193, "c": 3.028}, "minus_measured": {"volume": 0.09, "a": -0.002, "b": 0.003, "c": 0.015}, "volume_above_measured_percent": 0.5, "vCPU_hours": 0.12, "longest_run": "Our DFT code, r²SCAN+rVV10 single point with band energies (6 atoms, 224 k-points, bands at 228 k-points): 14 s on 16 vCPUs (AMD EPYC)"}, {"method": "r²SCAN-L", "program": "VASP 6.6.1", "values": {"volume": 17.38, "a": 5.452, "b": 6.25, "c": 3.061}, "minus_measured": {"volume": 0.56, "a": 0.04, "b": 0.06, "c": 0.048}, "volume_above_measured_percent": 3.3}, {"method": "SCAN", "program": "VASP 6.6.1", "values": {"volume": 16.77, "a": 5.395, "b": 6.178, "c": 3.02}, "minus_measured": {"volume": -0.05, "a": -0.017, "b": -0.012, "c": 0.007}, "volume_above_measured_percent": -0.3}], "hybrid functionals": [{"method": "B3LYP", "program": "our DFT code", "values": {"volume": 17.67, "a": 5.467, "b": 6.281, "c": 3.087}, "minus_measured": {"volume": 0.85, "a": 0.055, "b": 0.091, "c": 0.074}, "volume_above_measured_percent": 5.0, "vCPU_hours": 0.62, "longest_run": "Our DFT code, B3LYP relaxation (6 atoms, 72 k-points, 7 steps): 30 s on 16 vCPUs (AMD EPYC)"}, {"method": "HSE06", "program": "our DFT code", "values": {"volume": 16.78, "a": 5.404, "b": 6.19, "c": 3.009}, "minus_measured": {"volume": -0.04, "a": -0.008, "b": 0.0, "c": -0.004}, "volume_above_measured_percent": -0.3, "vCPU_hours": 0.83, "longest_run": "Our DFT code, HSE06 single point (6 atoms, 72 k-points, spin-polarised): 62 s on 16 vCPUs (AMD EPYC)"}, {"method": "HSE06", "program": "VASP 6.6.1", "values": {"volume": 16.78, "a": 5.399, "b": 6.19, "c": 3.012}, "minus_measured": {"volume": -0.04, "a": -0.013, "b": 0.0, "c": -0.001}, "volume_above_measured_percent": -0.3}, {"method": "HSE06+D3", "program": "our DFT code", "values": {"volume": 16.21, "a": 5.356, "b": 6.13, "c": 2.963}, "minus_measured": {"volume": -0.61, "a": -0.056, "b": -0.06, "c": -0.05}, "volume_above_measured_percent": -3.6, "vCPU_hours": 0.73, "longest_run": "Our DFT code, HSE06+D3 single point (6 atoms, 72 k-points, spin-polarised): 62 s on 16 vCPUs (AMD EPYC)"}, {"method": "HSEsol", "program": "our DFT code", "values": {"volume": 16.46, "a": 5.375, "b": 6.152, "c": 2.986}, "minus_measured": {"volume": -0.36, "a": -0.037, "b": -0.038, "c": -0.027}, "volume_above_measured_percent": -2.2, "vCPU_hours": 1.8, "longest_run": "Our DFT code, HSEsol relaxation (6 atoms, 72 k-points, 6 steps): 2.1 min on 16 vCPUs (Intel Xeon)"}, {"method": "PBE0", "program": "our DFT code", "values": {"volume": 16.78, "a": 5.404, "b": 6.191, "c": 3.008}, "minus_measured": {"volume": -0.04, "a": -0.008, "b": 0.001, "c": -0.005}, "volume_above_measured_percent": -0.3, "vCPU_hours": 0.76, "longest_run": "Our DFT code, PBE0 single point (6 atoms, 72 k-points, spin-polarised): 43 s on 16 vCPUs (AMD EPYC)"}, {"method": "r²SCAN0", "program": "our DFT code", "values": {"volume": 16.63, "a": 5.379, "b": 6.169, "c": 3.007}, "minus_measured": {"volume": -0.19, "a": -0.033, "b": -0.021, "c": -0.006}, "volume_above_measured_percent": -1.2, "vCPU_hours": 1.1, "longest_run": "Our DFT code, r²SCAN0 single point (6 atoms, 72 k-points, spin-polarised): 1.7 min on 16 vCPUs (AMD EPYC)"}, {"method": "r²SCANh", "program": "our DFT code", "values": {"volume": 16.87, "a": 5.403, "b": 6.191, "c": 3.026}, "minus_measured": {"volume": 0.05, "a": -0.009, "b": 0.001, "c": 0.013}, "volume_above_measured_percent": 0.3, "vCPU_hours": 0.92, "longest_run": "Our DFT code, r²SCANh single point (6 atoms, 72 k-points, spin-polarised): 72 s on 16 vCPUs (Intel Xeon)"}]}}